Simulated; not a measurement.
{"formula": "AuI", "space_group": "P4_2/ncm", "property": "cell", "units": {"volume": "Å³ per atom", "a": "Å", "c": "Å"}, "notes": ["The measured volume is a single paper's, mostly at room temperature, and other papers' can differ from it by 1 or 2%.", "A calculated cell leaves out zero-point and thermal expansion, unless its method names them.", "The starting structure is a measured one from the Crystallography Open Database, with 8 atoms in the primitive cell.", "A method without structure_from relaxed the crystal itself. Its time sums all of its runs on this crystal, with any search of magnetic orders. A method with structure_from starts from that ground state, whose runs its time leaves out, and so does one with relaxed_again_from, which then relaxes the crystal by its own method. Runs on elements and free atoms, which many crystals share, are mostly left out too. Machines differ, so like runs' times can differ severalfold. K-points are counted before symmetry."], "notes_on_several_methods": [{"methods": ["MACE-MPA-0 (a learned potential that was trained on PBE), at its own relaxed structure and not DFT's", "PET-MAD (a learned potential that was trained on r²SCAN), at its own relaxed structure and not DFT's", "PET-OMat (a learned potential that was trained on PBE), at its own relaxed structure and not DFT's", "PET-OMATPES (a learned potential that was trained on r²SCAN), at its own relaxed structure and not DFT's"], "note": "If its parts are held together only weakly, the volume can be far off, since the energy then changes little with the gaps between them and no potential has dispersion."}], "caution": "Some of these results are doubtful; see the notes after them.", "measured": [{"quantity": "volume", "value": 32.48, "conditions": "at an unlisted temperature", "source": "Wyckoff, Crystal Structures, volume 1, 1963; COD 9008986"}, {"quantity": "a", "value": 4.35, "conditions": "at an unlisted temperature", "source": "Wyckoff, Crystal Structures, volume 1, 1963; COD 9008986"}, {"quantity": "c", "value": 13.73, "conditions": "at an unlisted temperature", "source": "Wyckoff, Crystal Structures, volume 1, 1963; COD 9008986"}], "calculated": {"learned potentials": [{"method": "MACE-MPA-0 (a learned potential that was trained on PBE), at its own relaxed structure and not DFT's", "program": "UPET 0.3.1; MACE 0.3.16; ASE 3.30", "calculation": "a look by learned potentials", "values": {"volume": 39.52}, "minus_measured": {"volume": 7.04}, "vCPU_hours": 0.57, "longest_run": "The learned potentials MACE-MPA-0, PET-MAD, PET-OMat and PET-OMATPES, relaxation in each (3 atoms): 88 s on 4 vCPUs (Intel Xeon)", "time_is_shared_with": ["PET-MAD", "PET-OMATPES", "PET-OMat"]}, {"method": "PET-MAD (a learned potential that was trained on r²SCAN), at its own relaxed structure and not DFT's", "program": "UPET 0.3.1; MACE 0.3.16; ASE 3.30", "calculation": "a look by learned potentials", "values": {"volume": 33.48}, "minus_measured": {"volume": 1.0}, "vCPU_hours": 0.57, "longest_run": "The learned potentials MACE-MPA-0, PET-MAD, PET-OMat and PET-OMATPES, relaxation in each (3 atoms): 88 s on 4 vCPUs (Intel Xeon)", "time_is_shared_with": ["PET-OMATPES", "PET-OMat", "MACE-MPA-0"]}, {"method": "PET-OMat (a learned potential that was trained on PBE), at its own relaxed structure and not DFT's", "program": "UPET 0.3.1; MACE 0.3.16; ASE 3.30", "calculation": "a look by learned potentials", "values": {"volume": 39.29}, "minus_measured": {"volume": 6.81}, "vCPU_hours": 0.57, "longest_run": "The learned potentials MACE-MPA-0, PET-MAD, PET-OMat and PET-OMATPES, relaxation in each (3 atoms): 88 s on 4 vCPUs (Intel Xeon)", "time_is_shared_with": ["PET-MAD", "PET-OMATPES", "MACE-MPA-0"]}, {"method": "PET-OMATPES (a learned potential that was trained on r²SCAN), at its own relaxed structure and not DFT's", "program": "UPET 0.3.1; MACE 0.3.16; ASE 3.30", "calculation": "a look by learned potentials", "values": {"volume": 34.27}, "minus_measured": {"volume": 1.79}, "vCPU_hours": 0.57, "longest_run": "The learned potentials MACE-MPA-0, PET-MAD, PET-OMat and PET-OMATPES, relaxation in each (3 atoms): 88 s on 4 vCPUs (Intel Xeon)", "time_is_shared_with": ["PET-MAD", "PET-OMat", "MACE-MPA-0"]}], "the local density approximation": [{"method": "LDA", "program": "our DFT code", "values": {"volume": 29.21, "a": 4.096, "c": 13.927}, "minus_measured": {"volume": -3.27, "a": -0.254, "c": 0.197}, "volume_above_measured_percent": -10.1, "vCPU_hours": 0.091, "longest_run": "Our DFT code, LDA relaxation (8 atoms, 243 k-points, 4 steps): 14 s on 4 vCPUs (AMD EPYC)"}], "GGAs": [{"method": "BLYP", "program": "our DFT code", "caution": "Some of these results are doubtful; see the notes after them.", "values": {"volume": 92.6}, "minus_measured": {"volume": 60.12}, "volume_above_measured_percent": 185.1, "vCPU_hours": 0.21, "longest_run": "Our DFT code, BLYP relaxation (8 atoms, 32 k-points, 26 steps): 77 s on 4 vCPUs (AMD EPYC)"}, {"method": "PBE", "program": "VASP 6.6.1", "caution": "Some of these results are doubtful; see the notes after them.", "values": {"volume": 39.48, "a": 4.641, "c": 14.664}, "minus_measured": {"volume": 7.0, "a": 0.291, "c": 0.934}, "volume_above_measured_percent": 21.6}, {"method": "PBE", "program": "our DFT code", "caution": "Some of these results are doubtful; see the notes after them.", "values": {"volume": 39.08, "a": 4.607, "c": 14.729}, "minus_measured": {"volume": 6.6, "a": 0.257, "c": 0.999}, "volume_above_measured_percent": 20.3, "vCPU_hours": 0.088, "longest_run": "Our DFT code, PBE relaxation (8 atoms, 128 k-points, 5 steps): 18 s on 4 vCPUs (AMD EPYC)"}, {"method": "PBEsol", "program": "our DFT code", "values": {"volume": 31.34, "a": 4.205, "c": 14.177}, "minus_measured": {"volume": -1.14, "a": -0.145, "c": 0.447}, "volume_above_measured_percent": -3.5, "vCPU_hours": 0.073, "longest_run": "Our DFT code, PBEsol relaxation (8 atoms, 243 k-points, 4 steps): 17 s on 4 vCPUs (AMD EPYC)"}, {"method": "PBEsol", "program": "VASP 6.6.1", "values": {"volume": 31.42, "a": 4.214, "c": 14.156}, "minus_measured": {"volume": -1.06, "a": -0.136, "c": 0.426}, "volume_above_measured_percent": -3.3}, {"method": "revPBE", "program": "our DFT code", "caution": "Some of these results are doubtful; see the notes after them.", "values": {"volume": 63.58, "a": 5.615, "c": 16.131}, "minus_measured": {"volume": 31.1, "a": 1.265, "c": 2.401}, "volume_above_measured_percent": 95.8, "vCPU_hours": 0.082, "longest_run": "Our DFT code, revPBE relaxation (8 atoms, 32 k-points, 14 steps): 26 s on 4 vCPUs (AMD EPYC)"}, {"method": "RPBE", "program": "our DFT code", "caution": "Some of these results are doubtful; see the notes after them.", "values": {"volume": 57.8, "a": 5.693, "c": 14.265}, "minus_measured": {"volume": 25.32, "a": 1.343, "c": 0.535}, "volume_above_measured_percent": 78.0, "vCPU_hours": 0.096, "longest_run": "Our DFT code, RPBE relaxation (8 atoms, 32 k-points, 12 steps): 20 s on 4 vCPUs (AMD EPYC)"}], "GGAs with dispersion forces": [{"method": "BEEF-vdW", "program": "VASP 6.6.1", "caution": "Some of these results are doubtful; see the notes after them.", "values": {"volume": 42.12, "a": 5.114, "c": 12.883}, "minus_measured": {"volume": 9.64, "a": 0.764, "c": -0.847}, "volume_above_measured_percent": 29.7}, {"method": "optB86b-vdW", "program": "VASP 6.6.1", "values": {"volume": 31.95, "a": 4.261, "c": 14.075}, "minus_measured": {"volume": -0.53, "a": -0.089, "c": 0.345}, "volume_above_measured_percent": -1.6}, {"method": "optB88-vdW", "program": "VASP 6.6.1", "values": {"volume": 33.07, "a": 4.349, "c": 13.989}, "minus_measured": {"volume": 0.59, "a": -0.001, "c": 0.259}, "volume_above_measured_percent": 1.8}, {"method": "PBE+D3", "program": "our DFT code", "values": {"volume": 31.4, "a": 4.266, "c": 13.799}, "minus_measured": {"volume": -1.08, "a": -0.084, "c": 0.069}, "volume_above_measured_percent": -3.3, "vCPU_hours": 0.061, "longest_run": "Our DFT code, PBE+D3 relaxation (8 atoms, 144 k-points, 4 steps): 13 s on 4 vCPUs (AMD EPYC)"}, {"method": "rev-vdW-DF2", "program": "VASP 6.6.1", "values": {"volume": 32.22, "a": 4.285, "c": 14.039}, "minus_measured": {"volume": -0.26, "a": -0.065, "c": 0.309}, "volume_above_measured_percent": -0.8}, {"method": "revPBE+D3", "program": "our DFT code", "values": {"volume": 30.43, "a": 4.232, "c": 13.593}, "minus_measured": {"volume": -2.05, "a": -0.118, "c": -0.137}, "volume_above_measured_percent": -6.3, "vCPU_hours": 0.088, "longest_run": "Our DFT code, revPBE+D3 relaxation (8 atoms, 243 k-points, 6 steps): 19 s on 4 vCPUs (AMD EPYC)"}, {"method": "rVV10", "program": "VASP 6.6.1", "values": {"volume": 33.16, "a": 4.368, "c": 13.905}, "minus_measured": {"volume": 0.68, "a": 0.018, "c": 0.175}, "volume_above_measured_percent": 2.1}, {"method": "vdW-DF-cx", "program": "VASP 6.6.1", "values": {"volume": 31.01, "a": 4.194, "c": 14.103}, "minus_measured": {"volume": -1.47, "a": -0.156, "c": 0.373}, "volume_above_measured_percent": -4.5}, {"method": "vdW-DF2", "program": "VASP 6.6.1", "caution": "Some of these results are doubtful; see the notes after them.", "values": {"volume": 40.16, "a": 5.088, "c": 12.412}, "minus_measured": {"volume": 7.68, "a": 0.738, "c": -1.318}, "volume_above_measured_percent": 23.7}, {"method": "vdW-DF3-opt2", "program": "VASP 6.6.1", "values": {"volume": 31.72, "a": 4.258, "c": 13.999}, "minus_measured": {"volume": -0.76, "a": -0.092, "c": 0.269}, "volume_above_measured_percent": -2.3}], "meta-GGAs": [{"method": "LAK", "program": "VASP 6.6.1", "caution": "Some of these results are doubtful; see the notes after them.", "values": {"volume": 38.54}, "minus_measured": {"volume": 6.06}, "volume_above_measured_percent": 18.7}, {"method": "MS2", "program": "VASP 6.6.1", "values": {"volume": 32.84, "a": 4.216, "c": 14.776}, "minus_measured": {"volume": 0.36, "a": -0.134, "c": 1.046}, "volume_above_measured_percent": 1.1}, {"method": "OFR2", "program": "VASP 6.6.1", "values": {"volume": 32.01, "a": 4.24, "c": 14.244}, "minus_measured": {"volume": -0.47, "a": -0.11, "c": 0.514}, "volume_above_measured_percent": -1.4}, {"method": "revTPSS", "program": "VASP 6.6.1", "values": {"volume": 33.31, "a": 4.212, "c": 15.018}, "minus_measured": {"volume": 0.83, "a": -0.138, "c": 1.288}, "volume_above_measured_percent": 2.6}, {"method": "r²SCAN", "program": "our DFT code", "values": {"volume": 34.58, "a": 4.381, "c": 14.412}, "minus_measured": {"volume": 2.1, "a": 0.031, "c": 0.682}, "volume_above_measured_percent": 6.5, "vCPU_hours": 0.094, "longest_run": "Our DFT code, r²SCAN relaxation (8 atoms, 144 k-points, 5 steps): 25 s on 4 vCPUs (AMD EPYC)"}, {"method": "r²SCAN", "program": "VASP 6.6.1", "values": {"volume": 34.68, "a": 4.398, "c": 14.343}, "minus_measured": {"volume": 2.2, "a": 0.048, "c": 0.613}, "volume_above_measured_percent": 6.8}, {"method": "r²SCAN", "program": "ABINIT 10.8.3", "values": {"volume": 34.3, "a": 4.336, "c": 14.595}, "minus_measured": {"volume": 1.82, "a": -0.014, "c": 0.865}, "volume_above_measured_percent": 5.6}, {"method": "r²SCAN+D3", "program": "our DFT code", "values": {"volume": 32.32, "a": 4.289, "c": 14.053}, "minus_measured": {"volume": -0.16, "a": -0.061, "c": 0.323}, "volume_above_measured_percent": -0.5, "vCPU_hours": 0.086, "longest_run": "Our DFT code, r²SCAN+D3 relaxation (8 atoms, 144 k-points, 5 steps): 22 s on 4 vCPUs (AMD EPYC)"}, {"method": "r²SCAN+D4", "program": "our DFT code", "values": {"volume": 32.84, "a": 4.313, "c": 14.127}, "minus_measured": {"volume": 0.36, "a": -0.037, "c": 0.397}, "volume_above_measured_percent": 1.1, "vCPU_hours": 0.083, "longest_run": "Our DFT code, r²SCAN+D4 relaxation (8 atoms, 144 k-points, 4 steps): 20 s on 4 vCPUs (AMD EPYC)"}, {"method": "r²SCAN+rVV10", "program": "our DFT code", "values": {"volume": 31.91, "a": 4.249, "c": 14.137}, "minus_measured": {"volume": -0.57, "a": -0.101, "c": 0.407}, "volume_above_measured_percent": -1.8, "vCPU_hours": 0.1, "longest_run": "Our DFT code, r²SCAN+rVV10 single point (8 atoms, 32 k-points, spin-polarised): 15 s on 4 vCPUs (AMD EPYC)"}, {"method": "r²SCAN-L", "program": "VASP 6.6.1", "values": {"volume": 35.33, "a": 4.451, "c": 14.264}, "minus_measured": {"volume": 2.85, "a": 0.101, "c": 0.534}, "volume_above_measured_percent": 8.8}, {"method": "SCAN", "program": "VASP 6.6.1", "values": {"volume": 33.37, "a": 4.343, "c": 14.156}, "minus_measured": {"volume": 0.89, "a": -0.007, "c": 0.426}, "volume_above_measured_percent": 2.8}], "hybrid functionals": [{"method": "B3LYP", "program": "our DFT code", "caution": "Some of these results are doubtful; see the notes after them.", "values": {"volume": 81.15}, "minus_measured": {"volume": 48.67}, "volume_above_measured_percent": 149.9, "vCPU_hours": 1.1, "longest_run": "Our DFT code, B3LYP relaxation (8 atoms, 18 k-points, 19 steps): 2.0 min on 16 vCPUs (Intel Xeon)"}, {"method": "HSE06", "program": "our DFT code", "caution": "Some of these results are doubtful; see the notes after them.", "values": {"volume": 41.22, "a": 4.832, "c": 14.123}, "minus_measured": {"volume": 8.74, "a": 0.482, "c": 0.393}, "volume_above_measured_percent": 26.9, "vCPU_hours": 0.6, "longest_run": "Our DFT code, HSE06 relaxation (8 atoms, 18 k-points, 7 steps): 41 s on 16 vCPUs (AMD EPYC)"}, {"method": "HSE06", "program": "VASP 6.6.1", "caution": "Some of these results are doubtful; see the notes after them.", "values": {"volume": 41.69, "a": 4.968, "c": 13.512}, "minus_measured": {"volume": 9.21, "a": 0.618, "c": -0.218}, "volume_above_measured_percent": 28.4}, {"method": "HSE06+D3", "program": "our DFT code", "values": {"volume": 31.0, "a": 4.317, "c": 13.305}, "minus_measured": {"volume": -1.48, "a": -0.033, "c": -0.425}, "volume_above_measured_percent": -4.5, "vCPU_hours": 0.37, "longest_run": "Our DFT code, HSE06+D3 relaxation (8 atoms, 18 k-points, 5 steps): 27 s on 16 vCPUs (AMD EPYC)"}, {"method": "HSEsol", "program": "our DFT code", "values": {"volume": 33.3, "a": 4.372, "c": 13.937}, "minus_measured": {"volume": 0.82, "a": 0.022, "c": 0.207}, "volume_above_measured_percent": 2.5, "vCPU_hours": 1.9, "longest_run": "Our DFT code, HSEsol relaxation (8 atoms, 18 k-points, 9 steps): 5.5 min on 16 vCPUs (Intel Xeon)"}, {"method": "PBE0", "program": "our DFT code", "caution": "Some of these results are doubtful; see the notes after them.", "values": {"volume": 41.07, "a": 4.791, "c": 14.31}, "minus_measured": {"volume": 8.59, "a": 0.441, "c": 0.58}, "volume_above_measured_percent": 26.5, "vCPU_hours": 0.6, "longest_run": "Our DFT code, PBE0 relaxation (8 atoms, 18 k-points, 6 steps): 39 s on 16 vCPUs (AMD EPYC)"}, {"method": "r²SCAN0", "program": "our DFT code", "values": {"volume": 36.01, "a": 4.568, "c": 13.809}, "minus_measured": {"volume": 3.53, "a": 0.218, "c": 0.079}, "volume_above_measured_percent": 10.9, "vCPU_hours": 0.37, "longest_run": "Our DFT code, r²SCAN0 relaxation (8 atoms, 18 k-points, 6 steps): 36 s on 16 vCPUs (Intel Xeon)"}, {"method": "r²SCANh", "program": "our DFT code", "values": {"volume": 35.24, "a": 4.462, "c": 14.156}, "minus_measured": {"volume": 2.76, "a": 0.112, "c": 0.426}, "volume_above_measured_percent": 8.5, "vCPU_hours": 0.38, "longest_run": "Our DFT code, r²SCANh relaxation (8 atoms, 18 k-points, 5 steps): 41 s on 16 vCPUs (AMD EPYC)"}]}, "without_a_value": [{"methods": ["AM05 in VASP"], "why": "It gave no result. The electrons did not reach self-consistency."}], "notes_on_the_results": {"notes_on_several_methods": [{"methods": ["BLYP", "revPBE", "RPBE", "BEEF-vdW", "vdW-DF2", "LAK", "B3LYP"], "note": "Its relaxation moved far from the starting structure, so its bonding may differ from the real crystal's."}, {"methods": ["BLYP", "PBE", "revPBE", "RPBE", "B3LYP", "HSE06", "PBE0"], "note": "Its layers, chains or molecules are all but unbound in this functional, so its volume probably depends on where the relaxation stopped."}]}}